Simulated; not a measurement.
{"formula": "NiP2", "space_group": "C2/c", "property": "cell", "units": {"volume": "Å³ per atom", "a": "Å", "b": "Å", "c": "Å", "β": "degrees"}, "notes": ["The measured volume is a single paper's, mostly at room temperature, and other papers' can differ from it by 1 or 2%.", "A calculated cell leaves out zero-point and thermal expansion, unless its method names them.", "The starting structure is a measured one from the Crystallography Open Database, with 6 atoms in the primitive cell.", "The ground states with a U are in PBE+U (U = 6.2 eV on Ni).", "The measured cell has been carried to the calculated one's setting, which needn't be its paper's.", "A method without structure_from relaxed the crystal itself. Its time sums all of its runs on this crystal, with any search of magnetic orders. A method with structure_from starts from that ground state, whose runs its time leaves out, and so does one with relaxed_again_from, which then relaxes the crystal by its own method. Runs on elements and free atoms, which many crystals share, are mostly left out too. Machines differ, so like runs' times can differ severalfold. K-points are counted before symmetry."], "caution": "Some of these results are doubtful; see the notes after them.", "measured": [{"quantity": "volume", "value": 14.49, "conditions": "at an unlisted temperature", "source": "Kristallografiya 45, 974, 2000; COD 1526196"}, {"quantity": "a", "value": 6.352, "conditions": "at an unlisted temperature", "source": "Kristallografiya 45, 974, 2000; COD 1526196"}, {"quantity": "b", "value": 5.604, "conditions": "at an unlisted temperature", "source": "Kristallografiya 45, 974, 2000; COD 1526196"}, {"quantity": "c", "value": 5.621, "conditions": "at an unlisted temperature", "source": "Kristallografiya 45, 974, 2000; COD 1526196"}, {"quantity": "β", "value": 119.62, "conditions": "at an unlisted temperature", "source": "Kristallografiya 45, 974, 2000; COD 1526196"}], "calculated": {"the local density approximation": [{"method": "LDA", "program": "our DFT code", "values": {"volume": 13.9, "a": 6.276, "b": 5.525, "c": 5.535, "β": 119.67}, "minus_measured": {"volume": -0.59, "a": -0.076, "b": -0.079, "c": -0.086, "β": 0.05}, "volume_above_measured_percent": -4.1, "vCPU_hours": 0.07, "longest_run": "Our DFT code, LDA single point with band energies (6 atoms, 300 k-points, bands at 393 k-points): 11 s on 4 vCPUs (Intel Xeon)"}], "GGAs": [{"method": "AM05", "program": "VASP 6.6.1", "values": {"volume": 14.15, "a": 6.324, "b": 5.556, "c": 5.566, "β": 119.72}, "minus_measured": {"volume": -0.34, "a": -0.028, "b": -0.048, "c": -0.055, "β": 0.1}, "volume_above_measured_percent": -2.4}, {"method": "BLYP", "program": "our DFT code", "values": {"volume": 16.12, "a": 6.815, "b": 5.667, "c": 5.707, "β": 118.66}, "minus_measured": {"volume": 1.63, "a": 0.463, "b": 0.063, "c": 0.086, "β": -0.96}, "volume_above_measured_percent": 11.2, "vCPU_hours": 0.056, "longest_run": "Our DFT code, BLYP relaxation (6 atoms, 216 k-points, 8 steps): 11 s on 4 vCPUs (Intel Xeon)"}, {"method": "PBE", "program": "VASP 6.6.1", "values": {"volume": 14.93, "a": 6.52, "b": 5.609, "c": 5.627, "β": 119.47}, "minus_measured": {"volume": 0.44, "a": 0.168, "b": 0.005, "c": 0.006, "β": -0.15}, "volume_above_measured_percent": 3.0}, {"method": "PBE", "program": "our DFT code", "values": {"volume": 14.9, "a": 6.504, "b": 5.609, "c": 5.628, "β": 119.44}, "minus_measured": {"volume": 0.41, "a": 0.152, "b": 0.005, "c": 0.007, "β": -0.18}, "volume_above_measured_percent": 2.8, "vCPU_hours": 0.06, "longest_run": "Our DFT code, PBE relaxation (6 atoms, 216 k-points, 6 steps): 9 s on 4 vCPUs (Intel Xeon)"}, {"method": "PBEsol", "program": "our DFT code", "values": {"volume": 14.21, "a": 6.329, "b": 5.565, "c": 5.576, "β": 119.76}, "minus_measured": {"volume": -0.28, "a": -0.023, "b": -0.039, "c": -0.045, "β": 0.14}, "volume_above_measured_percent": -2.0, "vCPU_hours": 0.077, "longest_run": "Our DFT code, PBEsol single point with band energies (6 atoms, 240 k-points, bands at 398 k-points): 13 s on 4 vCPUs (Intel Xeon)"}, {"method": "PBEsol", "program": "VASP 6.6.1", "values": {"volume": 14.24, "a": 6.339, "b": 5.566, "c": 5.576, "β": 119.7}, "minus_measured": {"volume": -0.25, "a": -0.013, "b": -0.038, "c": -0.045, "β": 0.08}, "volume_above_measured_percent": -1.8}, {"method": "revPBE", "program": "our DFT code", "values": {"volume": 15.2, "a": 6.574, "b": 5.63, "c": 5.652, "β": 119.35}, "minus_measured": {"volume": 0.71, "a": 0.222, "b": 0.026, "c": 0.031, "β": -0.27}, "volume_above_measured_percent": 4.8, "vCPU_hours": 0.066, "longest_run": "Our DFT code, revPBE relaxation (6 atoms, 216 k-points, 7 steps): 11 s on 4 vCPUs (Intel Xeon)"}, {"method": "RPBE", "program": "our DFT code", "values": {"volume": 15.31, "a": 6.601, "b": 5.639, "c": 5.662, "β": 119.31}, "minus_measured": {"volume": 0.82, "a": 0.249, "b": 0.035, "c": 0.041, "β": -0.31}, "volume_above_measured_percent": 5.6, "vCPU_hours": 0.058, "longest_run": "Our DFT code, RPBE relaxation (6 atoms, 216 k-points, 7 steps): 10 s on 4 vCPUs (Intel Xeon)"}], "GGAs with dispersion forces": [{"method": "BEEF-vdW", "program": "VASP 6.6.1", "values": {"volume": 15.12, "a": 6.556, "b": 5.628, "c": 5.65, "β": 119.51}, "minus_measured": {"volume": 0.63, "a": 0.204, "b": 0.024, "c": 0.029, "β": -0.11}, "volume_above_measured_percent": 4.3}, {"method": "optB86b-vdW", "program": "VASP 6.6.1", "values": {"volume": 14.63, "a": 6.405, "b": 5.609, "c": 5.62, "β": 119.58}, "minus_measured": {"volume": 0.14, "a": 0.053, "b": 0.005, "c": -0.001, "β": -0.04}, "volume_above_measured_percent": 0.9}, {"method": "optB88-vdW", "program": "VASP 6.6.1", "values": {"volume": 15.05, "a": 6.507, "b": 5.63, "c": 5.648, "β": 119.24}, "minus_measured": {"volume": 0.56, "a": 0.155, "b": 0.026, "c": 0.027, "β": -0.38}, "volume_above_measured_percent": 3.8}, {"method": "PBE+D3", "program": "our DFT code", "caution": "Some of these results are doubtful; see the notes after them.", "values": {"volume": 14.14, "a": 6.28, "b": 5.578, "c": 5.587, "β": 119.92}, "minus_measured": {"volume": -0.35, "a": -0.072, "b": -0.026, "c": -0.034, "β": 0.3}, "volume_above_measured_percent": -2.5, "vCPU_hours": 0.07, "longest_run": "Our DFT code, PBE+D3 relaxation (6 atoms, 216 k-points, 7 steps): 9 s on 4 vCPUs (Intel Xeon)"}, {"method": "rev-vdW-DF2", "program": "VASP 6.6.1", "values": {"volume": 14.68, "a": 6.42, "b": 5.611, "c": 5.623, "β": 119.56}, "minus_measured": {"volume": 0.19, "a": 0.068, "b": 0.007, "c": 0.002, "β": -0.06}, "volume_above_measured_percent": 1.3}, {"method": "revPBE+D3", "program": "our DFT code", "caution": "Some of these results are doubtful; see the notes after them.", "values": {"volume": 13.68, "a": 6.131, "b": 5.564, "c": 5.569, "β": 120.18}, "minus_measured": {"volume": -0.81, "a": -0.221, "b": -0.04, "c": -0.052, "β": 0.56}, "volume_above_measured_percent": -5.6, "vCPU_hours": 0.099, "longest_run": "Our DFT code, revPBE+D3 relaxation (6 atoms, 216 k-points, 7 steps): 10 s on 4 vCPUs (Intel Xeon)"}, {"method": "rVV10", "program": "VASP 6.6.1", "values": {"volume": 15.37, "a": 6.597, "b": 5.652, "c": 5.675, "β": 119.32}, "minus_measured": {"volume": 0.88, "a": 0.245, "b": 0.048, "c": 0.054, "β": -0.3}, "volume_above_measured_percent": 6.1}, {"method": "vdW-DF-cx", "program": "VASP 6.6.1", "values": {"volume": 14.36, "a": 6.336, "b": 5.593, "c": 5.601, "β": 119.74}, "minus_measured": {"volume": -0.13, "a": -0.016, "b": -0.011, "c": -0.02, "β": 0.12}, "volume_above_measured_percent": -0.9}, {"method": "vdW-DF2", "program": "VASP 6.6.1", "values": {"volume": 16.57, "a": 6.858, "b": 5.736, "c": 5.774, "β": 118.94}, "minus_measured": {"volume": 2.08, "a": 0.506, "b": 0.132, "c": 0.153, "β": -0.68}, "volume_above_measured_percent": 14.3}, {"method": "vdW-DF3-opt2", "program": "VASP 6.6.1", "values": {"volume": 14.61, "a": 6.404, "b": 5.606, "c": 5.617, "β": 119.59}, "minus_measured": {"volume": 0.12, "a": 0.052, "b": 0.002, "c": -0.004, "β": -0.03}, "volume_above_measured_percent": 0.8}], "meta-GGAs": [{"method": "LAK", "program": "VASP 6.6.1", "values": {"volume": 15.46, "a": 6.682, "b": 5.618, "c": 5.66, "β": 119.15}, "minus_measured": {"volume": 0.97, "a": 0.33, "b": 0.014, "c": 0.039, "β": -0.47}, "volume_above_measured_percent": 6.7}, {"method": "MS2", "program": "VASP 6.6.1", "values": {"volume": 14.47, "a": 6.435, "b": 5.597, "c": 5.597, "β": 120.53}, "minus_measured": {"volume": -0.02, "a": 0.083, "b": -0.007, "c": -0.024, "β": 0.91}, "volume_above_measured_percent": -0.2}, {"method": "OFR2", "program": "VASP 6.6.1", "values": {"volume": 14.5, "a": 6.419, "b": 5.575, "c": 5.587, "β": 119.48}, "minus_measured": {"volume": 0.01, "a": 0.067, "b": -0.029, "c": -0.034, "β": -0.14}, "volume_above_measured_percent": 0.1}, {"method": "revTPSS", "program": "VASP 6.6.1", "values": {"volume": 14.12, "a": 6.281, "b": 5.595, "c": 5.595, "β": 120.48}, "minus_measured": {"volume": -0.37, "a": -0.071, "b": -0.009, "c": -0.026, "β": 0.86}, "volume_above_measured_percent": -2.6}, {"method": "r²SCAN", "program": "our DFT code", "values": {"volume": 14.69, "a": 6.472, "b": 5.574, "c": 5.596, "β": 119.16}, "minus_measured": {"volume": 0.2, "a": 0.12, "b": -0.03, "c": -0.025, "β": -0.46}, "volume_above_measured_percent": 1.3, "vCPU_hours": 0.15, "longest_run": "Our DFT code, r²SCAN single point with band energies (6 atoms, 240 k-points, bands at 398 k-points): 21 s on 16 vCPUs (Intel Xeon)"}, {"method": "r²SCAN", "program": "VASP 6.6.1", "values": {"volume": 14.7, "a": 6.479, "b": 5.572, "c": 5.593, "β": 119.14}, "minus_measured": {"volume": 0.21, "a": 0.127, "b": -0.032, "c": -0.028, "β": -0.48}, "volume_above_measured_percent": 1.4}, {"method": "r²SCAN", "program": "ABINIT 10.8.3", "values": {"volume": 14.73, "a": 6.48, "b": 5.579, "c": 5.599, "β": 119.12}, "minus_measured": {"volume": 0.24, "a": 0.128, "b": -0.025, "c": -0.022, "β": -0.5}, "volume_above_measured_percent": 1.7}, {"method": "r²SCAN+D3", "program": "our DFT code", "caution": "Some of these results are doubtful; see the notes after them.", "values": {"volume": 14.36, "a": 6.381, "b": 5.558, "c": 5.575, "β": 119.34}, "minus_measured": {"volume": -0.13, "a": 0.029, "b": -0.046, "c": -0.046, "β": -0.28}, "volume_above_measured_percent": -0.9, "vCPU_hours": 0.091, "longest_run": "Our DFT code, r²SCAN+D3 relaxation (6 atoms, 216 k-points, 6 steps): 11 s on 4 vCPUs (Intel Xeon)"}, {"method": "r²SCAN+D4", "program": "our DFT code", "values": {"volume": 14.47, "a": 6.41, "b": 5.563, "c": 5.582, "β": 119.28}, "minus_measured": {"volume": -0.02, "a": 0.058, "b": -0.041, "c": -0.039, "β": -0.34}, "volume_above_measured_percent": -0.2, "vCPU_hours": 0.082, "longest_run": "Our DFT code, r²SCAN+D4 relaxation (6 atoms, 216 k-points, 6 steps): 12 s on 4 vCPUs (Intel Xeon)"}, {"method": "r²SCAN+rVV10", "program": "our DFT code", "values": {"volume": 14.51, "a": 6.413, "b": 5.571, "c": 5.589, "β": 119.3}, "minus_measured": {"volume": 0.02, "a": 0.061, "b": -0.033, "c": -0.032, "β": -0.32}, "volume_above_measured_percent": 0.1, "vCPU_hours": 0.11, "longest_run": "Our DFT code, r²SCAN+rVV10 single point (6 atoms, 480 k-points): 11 s on 4 vCPUs (Intel Xeon)"}, {"method": "r²SCAN-L", "program": "VASP 6.6.1", "values": {"volume": 14.9, "a": 6.527, "b": 5.6, "c": 5.619, "β": 119.47}, "minus_measured": {"volume": 0.41, "a": 0.175, "b": -0.004, "c": -0.002, "β": -0.15}, "volume_above_measured_percent": 2.8}], "functionals with a Hubbard U": [{"method": "PBE+U", "program": "our DFT code", "values": {"volume": 15.15, "a": 6.56, "b": 5.617, "c": 5.649, "β": 119.19}, "minus_measured": {"volume": 0.66, "a": 0.208, "b": 0.013, "c": 0.028, "β": -0.43}, "volume_above_measured_percent": 4.5, "vCPU_hours": 0.079, "longest_run": "Our DFT code, PBE+U single point with band energies (6 atoms, 441 k-points, bands at 372 k-points): 16 s on 4 vCPUs (Intel Xeon)"}], "hybrid functionals": [{"method": "B3LYP", "program": "our DFT code", "values": {"volume": 15.64, "a": 6.728, "b": 5.619, "c": 5.662, "β": 118.76}, "minus_measured": {"volume": 1.15, "a": 0.376, "b": 0.015, "c": 0.041, "β": -0.86}, "volume_above_measured_percent": 7.9, "vCPU_hours": 0.61, "longest_run": "Our DFT code, B3LYP single point (6 atoms, 100 k-points, spin-polarised): 36 s on 16 vCPUs (Intel Xeon)"}, {"method": "HSE06", "program": "our DFT code", "values": {"volume": 14.67, "a": 6.464, "b": 5.57, "c": 5.597, "β": 119.14}, "minus_measured": {"volume": 0.18, "a": 0.112, "b": -0.034, "c": -0.024, "β": -0.48}, "volume_above_measured_percent": 1.2, "vCPU_hours": 0.61, "longest_run": "Our DFT code, HSE06 single point (6 atoms, 100 k-points, spin-polarised): 32 s on 16 vCPUs (Intel Xeon)"}, {"method": "HSE06+D3", "program": "our DFT code", "caution": "Some of these results are doubtful; see the notes after them.", "values": {"volume": 13.87, "a": 6.233, "b": 5.532, "c": 5.546, "β": 119.51}, "minus_measured": {"volume": -0.62, "a": -0.119, "b": -0.072, "c": -0.075, "β": -0.11}, "volume_above_measured_percent": -4.3, "vCPU_hours": 0.51, "longest_run": "Our DFT code, HSE06+D3 single point (6 atoms, 100 k-points, spin-polarised): 44 s on 16 vCPUs (Intel Xeon)"}, {"method": "HSEsol", "program": "our DFT code", "values": {"volume": 14.23, "a": 6.359, "b": 5.535, "c": 5.557, "β": 119.17}, "minus_measured": {"volume": -0.26, "a": 0.007, "b": -0.069, "c": -0.064, "β": -0.45}, "volume_above_measured_percent": -1.8, "vCPU_hours": 1.5, "longest_run": "Our DFT code, HSEsol single point with band energies (6 atoms, 175 k-points, bands at 9 k-points): 2.6 min on 16 vCPUs (AMD EPYC)"}, {"method": "PBE0", "program": "our DFT code", "values": {"volume": 14.67, "a": 6.468, "b": 5.568, "c": 5.595, "β": 119.12}, "minus_measured": {"volume": 0.18, "a": 0.116, "b": -0.036, "c": -0.026, "β": -0.5}, "volume_above_measured_percent": 1.2, "vCPU_hours": 0.77, "longest_run": "Our DFT code, PBE0 relaxation (6 atoms, 100 k-points, 5 steps): 41 s on 16 vCPUs (Intel Xeon)"}, {"method": "r²SCAN0", "program": "our DFT code", "values": {"volume": 14.6, "a": 6.461, "b": 5.552, "c": 5.582, "β": 118.98}, "minus_measured": {"volume": 0.11, "a": 0.109, "b": -0.052, "c": -0.039, "β": -0.64}, "volume_above_measured_percent": 0.7, "vCPU_hours": 0.58, "longest_run": "Our DFT code, r²SCAN0 single point (6 atoms, 100 k-points, spin-polarised): 28 s on 16 vCPUs (AMD EPYC)"}, {"method": "r²SCANh", "program": "our DFT code", "values": {"volume": 14.63, "a": 6.466, "b": 5.56, "c": 5.586, "β": 119.02}, "minus_measured": {"volume": 0.14, "a": 0.114, "b": -0.044, "c": -0.035, "β": -0.6}, "volume_above_measured_percent": 1.0, "vCPU_hours": 0.55, "longest_run": "Our DFT code, r²SCANh single point (6 atoms, 100 k-points, spin-polarised): 24 s on 16 vCPUs (AMD EPYC)"}]}, "without_a_value": [{"methods": ["SCAN in VASP"], "why": "Our set-up doesn't run it."}], "notes_on_the_results": {"notes_on_several_methods": [{"methods": ["PBE+D3", "revPBE+D3", "r²SCAN+D3", "HSE06+D3"], "note": "D3's coefficients change steeply with this crystal's size, which may have given it a false cell, energy, modulus or magnetic order."}]}}